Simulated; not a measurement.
{"formula": "MgCO3", "space_group": "R-3c", "property": "cell", "units": {"volume": "Å³ per atom", "a": "Å", "c": "Å"}, "notes": ["The measured volume is a single paper's, mostly at room temperature, and other papers' can differ from it by 1 or 2%.", "A calculated cell leaves out zero-point and thermal expansion, unless its method names them.", "The starting structure is a measured one from the Crystallography Open Database, with 10 atoms in the primitive cell.", "A method without structure_from relaxed the crystal itself. Its time sums all of its runs on this crystal, with any search of magnetic orders. A method with structure_from starts from that ground state, whose runs its time leaves out, and so does one with relaxed_again_from, which then relaxes the crystal by its own method. Runs on elements and free atoms, which many crystals share, are mostly left out too. Machines differ, so like runs' times can differ severalfold. K-points are counted before symmetry."], "measured": [{"quantity": "volume", "value": 9.31, "conditions": "at 297 K", "source": "Markgraf and Reeder, American Mineralogist 70, 590, 1985; COD 9000971"}, {"quantity": "a", "value": 4.635, "conditions": "at 297 K", "source": "Markgraf and Reeder, American Mineralogist 70, 590, 1985; COD 9000971"}, {"quantity": "c", "value": 15.019, "conditions": "at 297 K", "source": "Markgraf and Reeder, American Mineralogist 70, 590, 1985; COD 9000971"}], "calculated": {"learned potentials": [{"method": "MACE-MPA-0 (a learned potential that was trained on PBE), at its own relaxed structure and not DFT's", "program": "UPET 0.3.1; MACE 0.3.16; ASE 3.30", "calculation": "a look by learned potentials", "values": {"volume": 9.66}, "minus_measured": {"volume": 0.35}, "vCPU_hours": 0.46, "longest_run": "The learned potentials MACE-MPA-0, PET-MAD, PET-OMat and PET-OMATPES, relaxation in each (8 atoms): 48 s on 4 vCPUs (AMD EPYC)", "time_is_shared_with": ["PET-MAD", "PET-OMATPES", "PET-OMat"]}, {"method": "PET-MAD (a learned potential that was trained on r²SCAN), at its own relaxed structure and not DFT's", "program": "UPET 0.3.1; MACE 0.3.16; ASE 3.30", "calculation": "a look by learned potentials", "values": {"volume": 9.28}, "minus_measured": {"volume": -0.03}, "vCPU_hours": 0.46, "longest_run": "The learned potentials MACE-MPA-0, PET-MAD, PET-OMat and PET-OMATPES, relaxation in each (8 atoms): 48 s on 4 vCPUs (AMD EPYC)", "time_is_shared_with": ["PET-OMATPES", "PET-OMat", "MACE-MPA-0"]}, {"method": "PET-OMat (a learned potential that was trained on PBE), at its own relaxed structure and not DFT's", "program": "UPET 0.3.1; MACE 0.3.16; ASE 3.30", "calculation": "a look by learned potentials", "values": {"volume": 9.65}, "minus_measured": {"volume": 0.34}, "vCPU_hours": 0.46, "longest_run": "The learned potentials MACE-MPA-0, PET-MAD, PET-OMat and PET-OMATPES, relaxation in each (8 atoms): 48 s on 4 vCPUs (AMD EPYC)", "time_is_shared_with": ["PET-MAD", "PET-OMATPES", "MACE-MPA-0"]}, {"method": "PET-OMATPES (a learned potential that was trained on r²SCAN), at its own relaxed structure and not DFT's", "program": "UPET 0.3.1; MACE 0.3.16; ASE 3.30", "calculation": "a look by learned potentials", "values": {"volume": 9.26}, "minus_measured": {"volume": -0.05}, "vCPU_hours": 0.46, "longest_run": "The learned potentials MACE-MPA-0, PET-MAD, PET-OMat and PET-OMATPES, relaxation in each (8 atoms): 48 s on 4 vCPUs (AMD EPYC)", "time_is_shared_with": ["PET-MAD", "PET-OMat", "MACE-MPA-0"]}], "the local density approximation": [{"method": "LDA", "program": "our DFT code", "values": {"volume": 8.91, "a": 4.598, "c": 14.593}, "minus_measured": {"volume": -0.4, "a": -0.037, "c": -0.426}, "volume_above_measured_percent": -4.4, "vCPU_hours": 0.051, "longest_run": "Our DFT code, LDA single point (10 atoms, 100 k-points, spin-polarised): 14 s on 4 vCPUs (Intel Xeon)"}], "GGAs": [{"method": "AM05", "program": "VASP 6.6.1", "values": {"volume": 9.45, "a": 4.66, "c": 15.073}, "minus_measured": {"volume": 0.14, "a": 0.025, "c": 0.054}, "volume_above_measured_percent": 1.4}, {"method": "BLYP", "program": "our DFT code", "values": {"volume": 9.84, "a": 4.71, "c": 15.368}, "minus_measured": {"volume": 0.53, "a": 0.075, "c": 0.349}, "volume_above_measured_percent": 5.7, "vCPU_hours": 0.069, "longest_run": "Our DFT code, BLYP relaxation (10 atoms, 100 k-points, 8 steps): 41 s on 4 vCPUs (Intel Xeon)"}, {"method": "PBE", "program": "VASP 6.6.1", "values": {"volume": 9.66, "a": 4.687, "c": 15.228}, "minus_measured": {"volume": 0.35, "a": 0.052, "c": 0.209}, "volume_above_measured_percent": 3.7}, {"method": "PBE", "program": "our DFT code", "values": {"volume": 9.66, "a": 4.687, "c": 15.226}, "minus_measured": {"volume": 0.35, "a": 0.052, "c": 0.207}, "volume_above_measured_percent": 3.7, "vCPU_hours": 0.024, "longest_run": "Our DFT code, PBE relaxation (10 atoms, 100 k-points, 5 steps): 5 s on 4 vCPUs (Intel Xeon)"}, {"method": "PBEsol", "program": "our DFT code", "values": {"volume": 9.31, "a": 4.649, "c": 14.932}, "minus_measured": {"volume": 0.0, "a": 0.014, "c": -0.087}, "volume_above_measured_percent": 0.0, "vCPU_hours": 0.039, "longest_run": "Our DFT code, PBEsol single point (10 atoms, 100 k-points, spin-polarised): 10 s on 4 vCPUs (Intel Xeon)"}, {"method": "PBEsol", "program": "VASP 6.6.1", "values": {"volume": 9.33, "a": 4.65, "c": 14.946}, "minus_measured": {"volume": 0.02, "a": 0.015, "c": -0.073}, "volume_above_measured_percent": 0.2}, {"method": "revPBE", "program": "our DFT code", "values": {"volume": 9.98, "a": 4.724, "c": 15.495}, "minus_measured": {"volume": 0.67, "a": 0.089, "c": 0.476}, "volume_above_measured_percent": 7.2, "vCPU_hours": 0.04, "longest_run": "Our DFT code, revPBE relaxation (10 atoms, 100 k-points, 8 steps): 11 s on 4 vCPUs (Intel Xeon)"}, {"method": "RPBE", "program": "our DFT code", "values": {"volume": 10.08, "a": 4.735, "c": 15.573}, "minus_measured": {"volume": 0.77, "a": 0.1, "c": 0.554}, "volume_above_measured_percent": 8.2, "vCPU_hours": 0.054, "longest_run": "Our DFT code, RPBE relaxation (10 atoms, 100 k-points, 8 steps): 24 s on 4 vCPUs (Intel Xeon)"}, {"method": "PBEsol, at 300 K with vibrations, on the crystal relaxed again in that", "program": "Our DFT code; the learned potential PET-OMAD; the learned potential PET-MAD; the learned potential PET-OMat", "relaxed_again_from": "r²SCAN", "calculation": "quasi-harmonic phonons", "notes": ["Learned potentials only chose its wavevectors and screened its stability."], "values": {"volume": 9.48}, "details": {"volume": "and 9.31 without them"}, "minus_measured": {"volume": 0.17}, "vCPU_hours": 0.57, "longest_run": "Our DFT code, PBEsol single point (20 atoms, 60 k-points): 25 s on 4 vCPUs (Intel Xeon)"}], "GGAs with dispersion forces": [{"method": "BEEF-vdW", "program": "VASP 6.6.1", "values": {"volume": 9.77, "a": 4.7, "c": 15.315}, "minus_measured": {"volume": 0.46, "a": 0.065, "c": 0.296}, "volume_above_measured_percent": 4.9}, {"method": "optB86b-vdW", "program": "VASP 6.6.1", "values": {"volume": 9.4, "a": 4.662, "c": 14.978}, "minus_measured": {"volume": 0.09, "a": 0.027, "c": -0.041}, "volume_above_measured_percent": 0.9}, {"method": "optB88-vdW", "program": "VASP 6.6.1", "values": {"volume": 9.41, "a": 4.664, "c": 14.99}, "minus_measured": {"volume": 0.1, "a": 0.029, "c": -0.029}, "volume_above_measured_percent": 1.1}, {"method": "PBE+D3", "program": "our DFT code", "values": {"volume": 9.43, "a": 4.662, "c": 15.022}, "minus_measured": {"volume": 0.12, "a": 0.027, "c": 0.003}, "volume_above_measured_percent": 1.2, "vCPU_hours": 0.022, "longest_run": "Our DFT code, PBE+D3 relaxation (10 atoms, 100 k-points, 5 steps): 6 s on 4 vCPUs (Intel Xeon)"}, {"method": "rev-vdW-DF2", "program": "VASP 6.6.1", "values": {"volume": 9.42, "a": 4.664, "c": 14.994}, "minus_measured": {"volume": 0.11, "a": 0.029, "c": -0.025}, "volume_above_measured_percent": 1.1}, {"method": "revPBE+D3", "program": "our DFT code", "values": {"volume": 9.48, "a": 4.673, "c": 15.041}, "minus_measured": {"volume": 0.17, "a": 0.038, "c": 0.022}, "volume_above_measured_percent": 1.8, "vCPU_hours": 0.046, "longest_run": "Our DFT code, revPBE+D3 single point with band energies (10 atoms, 108 k-points, bands at 92 k-points): 14 s on 4 vCPUs (Intel Xeon)"}, {"method": "rVV10", "program": "VASP 6.6.1", "values": {"volume": 9.5, "a": 4.678, "c": 15.044}, "minus_measured": {"volume": 0.19, "a": 0.043, "c": 0.025}, "volume_above_measured_percent": 2.0}, {"method": "vdW-DF-cx", "program": "VASP 6.6.1", "values": {"volume": 9.4, "a": 4.664, "c": 14.967}, "minus_measured": {"volume": 0.09, "a": 0.029, "c": -0.052}, "volume_above_measured_percent": 0.9}, {"method": "vdW-DF2", "program": "VASP 6.6.1", "values": {"volume": 9.8, "a": 4.714, "c": 15.276}, "minus_measured": {"volume": 0.49, "a": 0.079, "c": 0.257}, "volume_above_measured_percent": 5.2}, {"method": "vdW-DF3-opt2", "program": "VASP 6.6.1", "values": {"volume": 9.35, "a": 4.657, "c": 14.94}, "minus_measured": {"volume": 0.04, "a": 0.022, "c": -0.079}, "volume_above_measured_percent": 0.4}], "meta-GGAs": [{"method": "LAK", "program": "VASP 6.6.1", "values": {"volume": 9.28, "a": 4.634, "c": 14.975}, "minus_measured": {"volume": -0.03, "a": -0.001, "c": -0.044}, "volume_above_measured_percent": -0.3}, {"method": "MS2", "program": "VASP 6.6.1", "values": {"volume": 9.25, "a": 4.631, "c": 14.939}, "minus_measured": {"volume": -0.06, "a": -0.004, "c": -0.08}, "volume_above_measured_percent": -0.7}, {"method": "revTPSS", "program": "VASP 6.6.1", "values": {"volume": 9.4, "a": 4.658, "c": 15.007}, "minus_measured": {"volume": 0.09, "a": 0.023, "c": -0.012}, "volume_above_measured_percent": 0.9}, {"method": "r²SCAN", "program": "our DFT code", "values": {"volume": 9.28, "a": 4.636, "c": 14.949}, "minus_measured": {"volume": -0.03, "a": 0.001, "c": -0.07}, "volume_above_measured_percent": -0.4, "vCPU_hours": 0.096, "longest_run": "Our DFT code, r²SCAN relaxation (10 atoms, 100 k-points, 5 steps): 38 s on 4 vCPUs (Intel Xeon)"}, {"method": "r²SCAN", "program": "VASP 6.6.1", "values": {"volume": 9.22, "a": 4.627, "c": 14.916}, "minus_measured": {"volume": -0.09, "a": -0.008, "c": -0.103}, "volume_above_measured_percent": -1.0}, {"method": "r²SCAN", "program": "ABINIT 10.8.3", "values": {"volume": 9.31, "a": 4.641, "c": 14.977}, "minus_measured": {"volume": 0.0, "a": 0.006, "c": -0.042}, "volume_above_measured_percent": 0.0}, {"method": "r²SCAN+D3", "program": "our DFT code", "values": {"volume": 9.18, "a": 4.625, "c": 14.864}, "minus_measured": {"volume": -0.13, "a": -0.01, "c": -0.155}, "volume_above_measured_percent": -1.5, "vCPU_hours": 0.071, "longest_run": "Our DFT code, r²SCAN+D3 single point (10 atoms, 100 k-points, spin-polarised): 25 s on 4 vCPUs (Intel Xeon)"}, {"method": "r²SCAN+D4", "program": "our DFT code", "values": {"volume": 9.2, "a": 4.629, "c": 14.881}, "minus_measured": {"volume": -0.11, "a": -0.006, "c": -0.138}, "volume_above_measured_percent": -1.2, "vCPU_hours": 0.053, "longest_run": "Our DFT code, r²SCAN+D4 single point (10 atoms, 100 k-points, spin-polarised): 10 s on 4 vCPUs (Intel Xeon)"}, {"method": "r²SCAN+rVV10", "program": "our DFT code", "values": {"volume": 9.17, "a": 4.626, "c": 14.848}, "minus_measured": {"volume": -0.14, "a": -0.009, "c": -0.171}, "volume_above_measured_percent": -1.5, "vCPU_hours": 0.084, "longest_run": "Our DFT code, r²SCAN+rVV10 relaxation (10 atoms, 100 k-points, 4 steps): 21 s on 4 vCPUs (Intel Xeon)"}, {"method": "SCAN", "program": "VASP 6.6.1", "values": {"volume": 9.16, "a": 4.619, "c": 14.867}, "minus_measured": {"volume": -0.15, "a": -0.016, "c": -0.152}, "volume_above_measured_percent": -1.7}, {"method": "r²SCAN, at 300 K with vibrations", "program": "Our DFT code; the learned potential PET-OMAD; the learned potential PET-MAD; the learned potential PET-OMat", "structure_from": "r²SCAN", "calculation": "quasi-harmonic phonons", "notes": ["Learned potentials only chose its wavevectors and screened its stability."], "values": {"volume": 9.43}, "details": {"volume": "and 9.28 without them"}, "minus_measured": {"volume": 0.12}, "vCPU_hours": 1.2, "longest_run": "Our DFT code, r²SCAN single point (20 atoms, 60 k-points): 64 s on 4 vCPUs (Intel Xeon)"}], "hybrid functionals": [{"method": "B3LYP", "program": "our DFT code", "values": {"volume": 9.5, "a": 4.657, "c": 15.174}, "minus_measured": {"volume": 0.19, "a": 0.022, "c": 0.155}, "volume_above_measured_percent": 2.0, "vCPU_hours": 0.69, "longest_run": "Our DFT code, B3LYP relaxation (10 atoms, 50 k-points, 5 steps): 1.9 min on 16 vCPUs (Intel Xeon)"}, {"method": "HSE06", "program": "our DFT code", "values": {"volume": 9.34, "a": 4.634, "c": 15.067}, "minus_measured": {"volume": 0.03, "a": -0.001, "c": 0.048}, "volume_above_measured_percent": 0.3, "vCPU_hours": 0.56, "longest_run": "Our DFT code, HSE06 relaxation (10 atoms, 50 k-points, 5 steps): 86 s on 16 vCPUs (Intel Xeon)"}, {"method": "HSE06", "program": "VASP 6.6.1", "values": {"volume": 9.36, "a": 4.636, "c": 15.08}, "minus_measured": {"volume": 0.05, "a": 0.001, "c": 0.061}, "volume_above_measured_percent": 0.5}, {"method": "HSE06+D3", "program": "our DFT code", "values": {"volume": 9.13, "a": 4.609, "c": 14.887}, "minus_measured": {"volume": -0.18, "a": -0.026, "c": -0.132}, "volume_above_measured_percent": -2.0, "vCPU_hours": 0.28, "longest_run": "Our DFT code, r²SCAN+rVV10 relaxation (10 atoms, 100 k-points, 4 steps): 21 s on 4 vCPUs (Intel Xeon)"}, {"method": "HSEsol", "program": "our DFT code", "values": {"volume": 9.1, "a": 4.607, "c": 14.846}, "minus_measured": {"volume": -0.21, "a": -0.028, "c": -0.173}, "volume_above_measured_percent": -2.3, "vCPU_hours": 0.29, "longest_run": "Our DFT code, r²SCAN relaxation (10 atoms, 100 k-points, 5 steps): 38 s on 4 vCPUs (Intel Xeon)"}, {"method": "PBE0", "program": "our DFT code", "values": {"volume": 9.33, "a": 4.633, "c": 15.055}, "minus_measured": {"volume": 0.02, "a": -0.002, "c": 0.036}, "volume_above_measured_percent": 0.2, "vCPU_hours": 0.48, "longest_run": "Our DFT code, PBE0 single point with band energies (10 atoms, 4×4×4 k-mesh, bands at 4 k-points): 57 s on 16 vCPUs (Intel Xeon)"}, {"method": "r²SCAN0", "program": "our DFT code", "values": {"volume": 9.11, "a": 4.604, "c": 14.885}, "minus_measured": {"volume": -0.2, "a": -0.031, "c": -0.134}, "volume_above_measured_percent": -2.2, "vCPU_hours": 0.37, "longest_run": "Our DFT code, r²SCAN0 relaxation (10 atoms, 50 k-points, 5 steps): 43 s on 16 vCPUs (AMD EPYC)"}, {"method": "r²SCANh", "program": "our DFT code", "values": {"volume": 9.21, "a": 4.623, "c": 14.923}, "minus_measured": {"volume": -0.1, "a": -0.012, "c": -0.096}, "volume_above_measured_percent": -1.1, "vCPU_hours": 0.26, "longest_run": "Our DFT code, r²SCAN relaxation (10 atoms, 100 k-points, 5 steps): 38 s on 4 vCPUs (Intel Xeon)"}], "quantum Monte Carlo and coupled clusters": [{"method": "AFQMC", "program": "Our DFT code; VASP 6.6.1", "structure_from": "r²SCAN", "calculation": "AFQMC on the volume", "qualified_as": {"volume": "in a supercell of 10 atoms, carried to the infinite crystal by the RPA"}, "uncertainty_of_the_calculation": {"volume": 0.11}, "notes": ["Our DFT code calculated the energy by auxiliary-field quantum Monte Carlo (AFQMC) at 8.39, 9.28 and 10.25 Å³ per atom, in a supercell of 10 atoms at one k-point, with a basis made from PBEsol's orbitals. VASP carried it to the infinite crystal by the random-phase approximation (RPA) on Hartree–Fock orbitals. The cell's shape changes as it does under a slight pressure in r²SCAN. At each volume, r²SCAN relaxed the atoms."], "values": {"volume": 9.29}, "minus_measured": {"volume": -0.02}}]}, "without_a_value": [{"methods": ["r²SCAN-L in VASP"], "why": "Our set-up doesn't run it."}, {"methods": ["OFR2 in VASP"], "why": "Our set-up doesn't run it."}]}